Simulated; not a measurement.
{"formula": "YbS", "space_group": "Fm-3m", "property": "cell", "units": {"volume": "Å³ per atom", "a": "Å"}, "notes": ["The measured volume is a single paper's, mostly at room temperature, and other papers' can differ from it by 1 or 2%.", "A calculated cell leaves out zero-point and thermal expansion, unless its method names them.", "The starting structure is a measured one from the Crystallography Open Database, with 2 atoms in the primitive cell.", "A method without structure_from relaxed the crystal itself. Its time sums all of its runs on this crystal, with any search of magnetic orders. A method with structure_from starts from that ground state, whose runs its time leaves out, and so does one with relaxed_again_from, which then relaxes the crystal by its own method. Runs on elements and free atoms, which many crystals share, are mostly left out too. Machines differ, so like runs' times can differ severalfold. K-points are counted before symmetry."], "measured": [{"quantity": "volume", "value": 22.87, "conditions": "at an unlisted temperature", "source": "Valence Instab. Relat. Narrow-Band Phenom., Proc. Int. Conf., page 61, 1977; COD 1538573"}, {"quantity": "a", "value": 5.677, "conditions": "at an unlisted temperature", "source": "Valence Instab. Relat. Narrow-Band Phenom., Proc. Int. Conf., page 61, 1977; COD 1538573"}], "calculated": {"the local density approximation": [{"method": "LDA", "program": "our DFT code", "values": {"volume": 19.63, "a": 5.395}, "minus_measured": {"volume": -3.24, "a": -0.282}, "volume_above_measured_percent": -14.2, "vCPU_hours": 0.023, "longest_run": "Our DFT code, LDA relaxation (2 atoms, 17×17×17 k-mesh, 3 steps): 6 s on 4 vCPUs (Intel Xeon)"}], "GGAs": [{"method": "AM05", "program": "VASP 6.6.1", "values": {"volume": 20.48, "a": 5.472}, "minus_measured": {"volume": -2.39, "a": -0.205}, "volume_above_measured_percent": -10.5}, {"method": "BLYP", "program": "our DFT code", "values": {"volume": 23.31, "a": 5.713}, "minus_measured": {"volume": 0.44, "a": 0.036}, "volume_above_measured_percent": 1.9, "vCPU_hours": 0.026, "longest_run": "Our DFT code, BLYP relaxation (2 atoms, 17×17×17 k-mesh, 4 steps): 8 s on 4 vCPUs (Intel Xeon)"}, {"method": "PBE", "program": "VASP 6.6.1", "values": {"volume": 21.69, "a": 5.577}, "minus_measured": {"volume": -1.18, "a": -0.1}, "volume_above_measured_percent": -5.2}, {"method": "PBE", "program": "our DFT code", "values": {"volume": 21.74, "a": 5.582}, "minus_measured": {"volume": -1.13, "a": -0.095}, "volume_above_measured_percent": -4.9, "vCPU_hours": 0.026, "longest_run": "Our DFT code, PBE relaxation (2 atoms, 17×17×17 k-mesh, 4 steps): 6 s on 4 vCPUs (Intel Xeon)"}, {"method": "PBEsol", "program": "our DFT code", "notes": ["PBEsol puts Yb's filled 4f levels too high, which narrows the gap of a compound of divalent Yb or closes it, and its volume can be 10% too small."], "values": {"volume": 20.41, "a": 5.465}, "minus_measured": {"volume": -2.46, "a": -0.212}, "volume_above_measured_percent": -10.8, "vCPU_hours": 0.028, "longest_run": "Our DFT code, PBEsol relaxation (2 atoms, 17×17×17 k-mesh, 4 steps): 8 s on 4 vCPUs (Intel Xeon)"}, {"method": "PBEsol", "program": "VASP 6.6.1", "values": {"volume": 20.34, "a": 5.46}, "minus_measured": {"volume": -2.53, "a": -0.217}, "volume_above_measured_percent": -11.1}, {"method": "revPBE", "program": "our DFT code", "values": {"volume": 22.52, "a": 5.648}, "minus_measured": {"volume": -0.35, "a": -0.029}, "volume_above_measured_percent": -1.5, "vCPU_hours": 0.028, "longest_run": "Our DFT code, revPBE relaxation (2 atoms, 17×17×17 k-mesh, 4 steps): 8 s on 4 vCPUs (Intel Xeon)"}, {"method": "RPBE", "program": "our DFT code", "values": {"volume": 22.82, "a": 5.673}, "minus_measured": {"volume": -0.05, "a": -0.004}, "volume_above_measured_percent": -0.2, "vCPU_hours": 0.027, "longest_run": "Our DFT code, RPBE relaxation (2 atoms, 17×17×17 k-mesh, 4 steps): 9 s on 4 vCPUs (Intel Xeon)"}, {"method": "PBEsol, at 300 K with vibrations, on the crystal relaxed again in that", "program": "Our DFT code; the learned potential PET-OMat", "relaxed_again_from": "r²SCAN", "calculation": "quasi-harmonic phonons", "notes": ["Learned potentials only chose its wavevectors and screened its stability."], "values": {"volume": 20.69}, "details": {"volume": "and 20.41 without them"}, "minus_measured": {"volume": -2.18}, "vCPU_hours": 0.42, "longest_run": "Our DFT code, PBEsol single point (8 atoms, 180 k-points): 33 s on 4 vCPUs (Intel Xeon)"}], "GGAs with dispersion forces": [{"method": "BEEF-vdW", "program": "VASP 6.6.1", "values": {"volume": 22.76, "a": 5.668}, "minus_measured": {"volume": -0.11, "a": -0.009}, "volume_above_measured_percent": -0.5}, {"method": "optB86b-vdW", "program": "VASP 6.6.1", "values": {"volume": 21.04, "a": 5.521}, "minus_measured": {"volume": -1.83, "a": -0.156}, "volume_above_measured_percent": -8.0}, {"method": "optB88-vdW", "program": "VASP 6.6.1", "values": {"volume": 21.54, "a": 5.565}, "minus_measured": {"volume": -1.33, "a": -0.112}, "volume_above_measured_percent": -5.8}, {"method": "PBE+D3", "program": "our DFT code", "values": {"volume": 20.69, "a": 5.491}, "minus_measured": {"volume": -2.18, "a": -0.186}, "volume_above_measured_percent": -9.5, "vCPU_hours": 0.02, "longest_run": "Our DFT code, PBE+D3 relaxation (2 atoms, 12×12×12 k-mesh, 5 steps): 5 s on 4 vCPUs (Intel Xeon)"}, {"method": "rev-vdW-DF2", "program": "VASP 6.6.1", "values": {"volume": 21.12, "a": 5.528}, "minus_measured": {"volume": -1.75, "a": -0.149}, "volume_above_measured_percent": -7.7}, {"method": "revPBE+D3", "program": "our DFT code", "values": {"volume": 20.42, "a": 5.466}, "minus_measured": {"volume": -2.45, "a": -0.211}, "volume_above_measured_percent": -10.7, "vCPU_hours": 0.03, "longest_run": "Our DFT code, revPBE+D3 relaxation (2 atoms, 17×17×17 k-mesh, 4 steps): 9 s on 4 vCPUs (Intel Xeon)"}, {"method": "rVV10", "program": "VASP 6.6.1", "values": {"volume": 21.96, "a": 5.601}, "minus_measured": {"volume": -0.91, "a": -0.076}, "volume_above_measured_percent": -4.0}, {"method": "vdW-DF-cx", "program": "VASP 6.6.1", "values": {"volume": 20.67, "a": 5.488}, "minus_measured": {"volume": -2.2, "a": -0.189}, "volume_above_measured_percent": -9.6}, {"method": "vdW-DF2", "program": "VASP 6.6.1", "values": {"volume": 23.74, "a": 5.748}, "minus_measured": {"volume": 0.87, "a": 0.071}, "volume_above_measured_percent": 3.8}, {"method": "vdW-DF3-opt2", "program": "VASP 6.6.1", "values": {"volume": 20.97, "a": 5.515}, "minus_measured": {"volume": -1.9, "a": -0.162}, "volume_above_measured_percent": -8.3}], "meta-GGAs": [{"method": "LAK", "program": "VASP 6.6.1", "values": {"volume": 22.34, "a": 5.633}, "minus_measured": {"volume": -0.53, "a": -0.044}, "volume_above_measured_percent": -2.3}, {"method": "MS2", "program": "VASP 6.6.1", "values": {"volume": 20.88, "a": 5.507}, "minus_measured": {"volume": -1.99, "a": -0.17}, "volume_above_measured_percent": -8.7}, {"method": "OFR2", "program": "VASP 6.6.1", "values": {"volume": 20.71, "a": 5.493}, "minus_measured": {"volume": -2.16, "a": -0.184}, "volume_above_measured_percent": -9.4}, {"method": "revTPSS", "program": "VASP 6.6.1", "values": {"volume": 20.83, "a": 5.503}, "minus_measured": {"volume": -2.04, "a": -0.174}, "volume_above_measured_percent": -8.9}, {"method": "r²SCAN", "program": "our DFT code", "values": {"volume": 21.46, "a": 5.558}, "minus_measured": {"volume": -1.41, "a": -0.119}, "volume_above_measured_percent": -6.2, "vCPU_hours": 0.093, "longest_run": "Our DFT code, r²SCAN relaxation (2 atoms, 12×12×12 k-mesh, 7 steps): 39 s on 4 vCPUs (Intel Xeon)"}, {"method": "r²SCAN", "program": "VASP 6.6.1", "values": {"volume": 21.36, "a": 5.55}, "minus_measured": {"volume": -1.51, "a": -0.127}, "volume_above_measured_percent": -6.6}, {"method": "r²SCAN", "program": "ABINIT 10.8.3", "values": {"volume": 21.8, "a": 5.587}, "minus_measured": {"volume": -1.07, "a": -0.09}, "volume_above_measured_percent": -4.7}, {"method": "r²SCAN+D3", "program": "our DFT code", "values": {"volume": 21.0, "a": 5.518}, "minus_measured": {"volume": -1.87, "a": -0.159}, "volume_above_measured_percent": -8.2, "vCPU_hours": 0.048, "longest_run": "Our DFT code, r²SCAN+D3 relaxation (2 atoms, 17×17×17 k-mesh, 4 steps): 11 s on 4 vCPUs (Intel Xeon)"}, {"method": "r²SCAN+D4", "program": "our DFT code", "values": {"volume": 21.19, "a": 5.534}, "minus_measured": {"volume": -1.68, "a": -0.143}, "volume_above_measured_percent": -7.4, "vCPU_hours": 0.049, "longest_run": "Our DFT code, r²SCAN+D4 relaxation (2 atoms, 17×17×17 k-mesh, 4 steps): 13 s on 4 vCPUs (Intel Xeon)"}, {"method": "r²SCAN+rVV10", "program": "our DFT code", "values": {"volume": 21.07, "a": 5.524}, "minus_measured": {"volume": -1.8, "a": -0.153}, "volume_above_measured_percent": -7.9, "vCPU_hours": 0.061, "longest_run": "Our DFT code, r²SCAN+rVV10 relaxation (2 atoms, 12×12×12 k-mesh, 5 steps): 15 s on 4 vCPUs (Intel Xeon)"}, {"method": "r²SCAN-L", "program": "VASP 6.6.1", "values": {"volume": 21.54, "a": 5.565}, "minus_measured": {"volume": -1.33, "a": -0.112}, "volume_above_measured_percent": -5.8}, {"method": "SCAN", "program": "VASP 6.6.1", "values": {"volume": 21.05, "a": 5.522}, "minus_measured": {"volume": -1.82, "a": -0.155}, "volume_above_measured_percent": -7.9}, {"method": "r²SCAN, at 300 K with vibrations", "program": "Our DFT code; the learned potential PET-OMat", "structure_from": "r²SCAN", "calculation": "quasi-harmonic phonons", "notes": ["Learned potentials only chose its wavevectors and screened its stability."], "values": {"volume": 21.76}, "details": {"volume": "and 21.46 without them"}, "minus_measured": {"volume": -1.11}, "vCPU_hours": 1.3, "longest_run": "Our DFT code, r²SCAN single point (8 atoms, 180 k-points): 1.8 min on 4 vCPUs (Intel Xeon)"}], "hybrid functionals": [{"method": "B3LYP", "program": "our DFT code", "values": {"volume": 24.19, "a": 5.784}, "minus_measured": {"volume": 1.32, "a": 0.107}, "volume_above_measured_percent": 5.8, "vCPU_hours": 0.67, "longest_run": "Our DFT code, B3LYP relaxation (2 atoms, 1,024 k-points, 5 steps): 1.9 min on 16 vCPUs (Intel Xeon)"}, {"method": "HSE06", "program": "our DFT code", "values": {"volume": 23.24, "a": 5.708}, "minus_measured": {"volume": 0.37, "a": 0.031}, "volume_above_measured_percent": 1.6, "vCPU_hours": 0.8, "longest_run": "Our DFT code, HSE06 relaxation (2 atoms, 1,024 k-points, 5 steps): 1.8 min on 16 vCPUs (Intel Xeon)"}, {"method": "HSE06+D3", "program": "our DFT code", "values": {"volume": 21.87, "a": 5.593}, "minus_measured": {"volume": -1.0, "a": -0.084}, "volume_above_measured_percent": -4.4, "vCPU_hours": 0.51, "longest_run": "Our DFT code, HSE06+D3 relaxation (2 atoms, 1,024 k-points, 4 steps): 73 s on 16 vCPUs (Intel Xeon)"}, {"method": "HSEsol", "program": "our DFT code", "values": {"volume": 22.34, "a": 5.633}, "minus_measured": {"volume": -0.53, "a": -0.044}, "volume_above_measured_percent": -2.3, "vCPU_hours": 1.1, "longest_run": "Our DFT code, HSEsol single point with band energies (2 atoms, 7×7×7 k-mesh, bands at 4 k-points): 2.2 min on 16 vCPUs (Intel Xeon)"}, {"method": "PBE0", "program": "our DFT code", "values": {"volume": 23.24, "a": 5.708}, "minus_measured": {"volume": 0.37, "a": 0.031}, "volume_above_measured_percent": 1.6, "vCPU_hours": 0.82, "longest_run": "Our DFT code, PBE0 relaxation (2 atoms, 1,024 k-points, 5 steps): 1.9 min on 16 vCPUs (Intel Xeon)"}, {"method": "r²SCAN0", "program": "our DFT code", "values": {"volume": 23.05, "a": 5.692}, "minus_measured": {"volume": 0.18, "a": 0.015}, "volume_above_measured_percent": 0.8, "vCPU_hours": 0.86, "longest_run": "Our DFT code, r²SCAN0 relaxation (2 atoms, 1,024 k-points, 5 steps): 1.8 min on 16 vCPUs (Intel Xeon)"}, {"method": "r²SCANh", "program": "our DFT code", "values": {"volume": 22.3, "a": 5.629}, "minus_measured": {"volume": -0.57, "a": -0.048}, "volume_above_measured_percent": -2.5, "vCPU_hours": 2.6, "longest_run": "Our DFT code, r²SCANh relaxation (2 atoms, 1,024 k-points, 4 steps): 7.6 min on 16 vCPUs (Intel Xeon)"}]}, "without_a_value": [{"methods": ["AFQMC on the volume, on r²SCAN in our DFT code"], "why": "Our set-up doesn't run it: AFQMC isn't set up for Yb, for want of an atomic dataset with which its Hartree–Fock and RPA parts are known to be sound."}]}